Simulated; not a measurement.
{"formula": "VB2", "space_group": "P6/mmm", "property": "Sommerfeld coefficient", "units": {"Sommerfeld coefficient": "mJ/(mol K²)"}, "notes": ["A measured coefficient includes the enhancement of the electrons' mass by phonons and by spin fluctuations.", "The measured volume is a single paper's, mostly at room temperature, and other papers' can differ from it by 1 or 2%.", "A value from a ground state's bands leaves out spin–orbit coupling.", "The starting structure is a measured one from the Crystallography Open Database, with 3 atoms in the primitive cell.", "A method without structure_from relaxed the crystal itself. Its time sums all of its runs on this crystal, with any search of magnetic orders. A method with structure_from starts from that ground state, whose runs its time leaves out, and so does one with relaxed_again_from, which then relaxes the crystal by its own method. Runs on elements and free atoms, which many crystals share, are mostly left out too. Machines differ, so like runs' times can differ severalfold. K-points are counted before symmetry."], "measured": [{"quantity": "Sommerfeld coefficient", "value": 4, "conditions": "from the heat capacity, on a strongly textured, nearly single-crystalline sample", "source": "Bauer et al., arXiv:1412.1629, 2014"}], "calculated": {"the local density approximation": [{"method": "LDA's bands alone, averaged over about 0.1 eV", "program": "our DFT code", "values": {"Sommerfeld coefficient": 2.77}, "minus_measured": {"Sommerfeld coefficient": -1.23}, "volume_above_measured_percent": -5.6, "magnetic_order": "none", "vCPU_hours": 0.02, "longest_run": "Our DFT code, LDA relaxation (3 atoms, 22×22×22 k-mesh, 3 steps): 6 s on 4 vCPUs (AMD EPYC)"}], "GGAs": [{"method": "AM05's bands alone, averaged over about 0.1 eV", "program": "VASP 6.6.1", "values": {"Sommerfeld coefficient": 2.8}, "minus_measured": {"Sommerfeld coefficient": -1.2}, "volume_above_measured_percent": -3.8, "magnetic_order": "none"}, {"method": "BLYP's bands alone, averaged over about 0.1 eV", "program": "our DFT code", "values": {"Sommerfeld coefficient": 3.28}, "minus_measured": {"Sommerfeld coefficient": -0.72}, "volume_above_measured_percent": 2.0, "magnetic_order": "none", "vCPU_hours": 0.048, "longest_run": "Our DFT code, BLYP relaxation (3 atoms, 10,164 k-points, 4 steps): 11 s on 4 vCPUs (AMD EPYC)"}, {"method": "PBE's bands alone, averaged over about 0.1 eV", "program": "VASP 6.6.1", "values": {"Sommerfeld coefficient": 2.99}, "minus_measured": {"Sommerfeld coefficient": -1.01}, "volume_above_measured_percent": -1.1, "magnetic_order": "none"}, {"method": "PBE's bands alone, averaged over about 0.1 eV", "program": "our DFT code", "values": {"Sommerfeld coefficient": 2.99}, "minus_measured": {"Sommerfeld coefficient": -1.01}, "volume_above_measured_percent": -1.1, "magnetic_order": "none", "vCPU_hours": 0.039, "longest_run": "Our DFT code, PBE relaxation (3 atoms, 22×22×22 k-mesh, 4 steps): 8 s on 4 vCPUs (AMD EPYC)"}, {"method": "PBEsol's bands alone, averaged over about 0.1 eV", "program": "our DFT code", "values": {"Sommerfeld coefficient": 2.85}, "minus_measured": {"Sommerfeld coefficient": -1.15}, "volume_above_measured_percent": -3.4, "magnetic_order": "none", "vCPU_hours": 0.039, "longest_run": "Our DFT code, PBEsol relaxation (3 atoms, 22×22×22 k-mesh, 4 steps): 11 s on 4 vCPUs (AMD EPYC)"}, {"method": "PBEsol's bands alone, averaged over about 0.1 eV", "program": "VASP 6.6.1", "values": {"Sommerfeld coefficient": 2.83}, "minus_measured": {"Sommerfeld coefficient": -1.17}, "volume_above_measured_percent": -3.3, "magnetic_order": "none"}, {"method": "revPBE's bands alone, averaged over about 0.1 eV", "program": "our DFT code", "values": {"Sommerfeld coefficient": 3.05}, "minus_measured": {"Sommerfeld coefficient": -0.95}, "volume_above_measured_percent": 0.2, "magnetic_order": "none", "vCPU_hours": 0.043, "longest_run": "Our DFT code, revPBE relaxation (3 atoms, 22×22×22 k-mesh, 4 steps): 8 s on 4 vCPUs (AMD EPYC)"}, {"method": "RPBE's bands alone, averaged over about 0.1 eV", "program": "our DFT code", "values": {"Sommerfeld coefficient": 3.07}, "minus_measured": {"Sommerfeld coefficient": -0.93}, "volume_above_measured_percent": 0.6, "magnetic_order": "none", "vCPU_hours": 0.05, "longest_run": "Our DFT code, RPBE relaxation (3 atoms, 22×22×22 k-mesh, 4 steps): 14 s on 4 vCPUs (AMD EPYC)"}], "GGAs with dispersion forces": [{"method": "BEEF-vdW's bands alone, averaged over about 0.1 eV", "program": "VASP 6.6.1", "values": {"Sommerfeld coefficient": 3.03}, "minus_measured": {"Sommerfeld coefficient": -0.97}, "volume_above_measured_percent": -1.1, "magnetic_order": "none"}, {"method": "optB86b-vdW's bands alone, averaged over about 0.1 eV", "program": "VASP 6.6.1", "values": {"Sommerfeld coefficient": 2.97}, "minus_measured": {"Sommerfeld coefficient": -1.03}, "volume_above_measured_percent": -1.7, "magnetic_order": "none"}, {"method": "optB88-vdW's bands alone, averaged over about 0.1 eV", "program": "VASP 6.6.1", "values": {"Sommerfeld coefficient": 3.08}, "minus_measured": {"Sommerfeld coefficient": -0.92}, "volume_above_measured_percent": -0.7, "magnetic_order": "none"}, {"method": "PBE+D3's bands alone, averaged over about 0.1 eV", "program": "our DFT code", "values": {"Sommerfeld coefficient": 2.85}, "minus_measured": {"Sommerfeld coefficient": -1.15}, "volume_above_measured_percent": -4.2, "magnetic_order": "none", "vCPU_hours": 0.04, "longest_run": "Our DFT code, PBE+D3 relaxation (3 atoms, 22×22×22 k-mesh, 4 steps): 8 s on 4 vCPUs (AMD EPYC)"}, {"method": "rev-vdW-DF2's bands alone, averaged over about 0.1 eV", "program": "VASP 6.6.1", "values": {"Sommerfeld coefficient": 2.97}, "minus_measured": {"Sommerfeld coefficient": -1.03}, "volume_above_measured_percent": -1.8, "magnetic_order": "none"}, {"method": "revPBE+D3's bands alone, averaged over about 0.1 eV", "program": "our DFT code", "values": {"Sommerfeld coefficient": 2.76}, "minus_measured": {"Sommerfeld coefficient": -1.24}, "volume_above_measured_percent": -5.9, "magnetic_order": "none", "vCPU_hours": 0.041, "longest_run": "Our DFT code, revPBE+D3 relaxation (3 atoms, 22×22×22 k-mesh, 4 steps): 9 s on 4 vCPUs (AMD EPYC)"}, {"method": "rVV10's bands alone, averaged over about 0.1 eV", "program": "VASP 6.6.1", "values": {"Sommerfeld coefficient": 3.03}, "minus_measured": {"Sommerfeld coefficient": -0.97}, "volume_above_measured_percent": -0.6, "magnetic_order": "none"}, {"method": "vdW-DF-cx's bands alone, averaged over about 0.1 eV", "program": "VASP 6.6.1", "values": {"Sommerfeld coefficient": 2.91}, "minus_measured": {"Sommerfeld coefficient": -1.09}, "volume_above_measured_percent": -2.1, "magnetic_order": "none"}, {"method": "vdW-DF2's bands alone, averaged over about 0.1 eV", "program": "VASP 6.6.1", "values": {"Sommerfeld coefficient": 3.34}, "minus_measured": {"Sommerfeld coefficient": -0.66}, "volume_above_measured_percent": 2.5, "magnetic_order": "none"}, {"method": "vdW-DF3-opt2's bands alone, averaged over about 0.1 eV", "program": "VASP 6.6.1", "values": {"Sommerfeld coefficient": 2.96}, "minus_measured": {"Sommerfeld coefficient": -1.04}, "volume_above_measured_percent": -2.1, "magnetic_order": "none"}], "meta-GGAs": [{"method": "LAK's bands alone, averaged over about 0.1 eV", "program": "VASP 6.6.1", "values": {"Sommerfeld coefficient": 2.87}, "minus_measured": {"Sommerfeld coefficient": -1.13}, "volume_above_measured_percent": -0.5, "magnetic_order": "none"}, {"method": "MS2's bands alone, averaged over about 0.1 eV", "program": "VASP 6.6.1", "values": {"Sommerfeld coefficient": 2.9}, "minus_measured": {"Sommerfeld coefficient": -1.1}, "volume_above_measured_percent": -2.5, "magnetic_order": "none"}, {"method": "revTPSS's bands alone, averaged over about 0.1 eV", "program": "VASP 6.6.1", "values": {"Sommerfeld coefficient": 2.82}, "minus_measured": {"Sommerfeld coefficient": -1.18}, "volume_above_measured_percent": -3.0, "magnetic_order": "none"}, {"method": "r²SCAN's bands alone, averaged over about 0.1 eV", "program": "our DFT code", "values": {"Sommerfeld coefficient": 2.79}, "minus_measured": {"Sommerfeld coefficient": -1.21}, "volume_above_measured_percent": -2.2, "magnetic_order": "none", "vCPU_hours": 0.087, "longest_run": "Our DFT code, r²SCAN relaxation (3 atoms, 22×22×22 k-mesh, 5 steps): 17 s on 4 vCPUs (Intel Xeon)"}, {"method": "r²SCAN's bands alone, averaged over about 0.1 eV", "program": "VASP 6.6.1", "values": {"Sommerfeld coefficient": 2.8}, "minus_measured": {"Sommerfeld coefficient": -1.2}, "volume_above_measured_percent": -2.2, "magnetic_order": "none"}, {"method": "r²SCAN's bands alone, averaged over about 0.1 eV", "program": "ABINIT 10.8.3", "values": {"Sommerfeld coefficient": 2.81}, "minus_measured": {"Sommerfeld coefficient": -1.19}, "volume_above_measured_percent": -1.8, "magnetic_order": "none"}, {"method": "r²SCAN+D3's bands alone, averaged over about 0.1 eV", "program": "our DFT code", "values": {"Sommerfeld coefficient": 2.73}, "minus_measured": {"Sommerfeld coefficient": -1.27}, "volume_above_measured_percent": -3.6, "magnetic_order": "none", "vCPU_hours": 0.076, "longest_run": "Our DFT code, r²SCAN+D3 relaxation (3 atoms, 22×22×22 k-mesh, 5 steps): 18 s on 4 vCPUs (AMD EPYC)"}, {"method": "r²SCAN+D4's bands alone, averaged over about 0.1 eV", "program": "our DFT code", "values": {"Sommerfeld coefficient": 2.74}, "minus_measured": {"Sommerfeld coefficient": -1.26}, "volume_above_measured_percent": -3.3, "magnetic_order": "none", "vCPU_hours": 0.078, "longest_run": "Our DFT code, r²SCAN+D4 relaxation (3 atoms, 22×22×22 k-mesh, 5 steps): 14 s on 4 vCPUs (AMD EPYC)"}, {"method": "r²SCAN+rVV10's bands alone, averaged over about 0.1 eV", "program": "our DFT code", "values": {"Sommerfeld coefficient": 2.77}, "minus_measured": {"Sommerfeld coefficient": -1.23}, "volume_above_measured_percent": -2.6, "magnetic_order": "none", "vCPU_hours": 0.084, "longest_run": "Our DFT code, r²SCAN+rVV10 single point (6 atoms, 864 k-points, spin-polarised, light settings): 11 s on 4 vCPUs (AMD EPYC)"}, {"method": "r²SCAN-L's bands alone, averaged over about 0.1 eV", "program": "VASP 6.6.1", "values": {"Sommerfeld coefficient": 3.01}, "minus_measured": {"Sommerfeld coefficient": -0.99}, "volume_above_measured_percent": -1.6, "magnetic_order": "none"}, {"method": "SCAN's bands alone, averaged over about 0.1 eV", "program": "VASP 6.6.1", "values": {"Sommerfeld coefficient": 2.8}, "minus_measured": {"Sommerfeld coefficient": -1.2}, "volume_above_measured_percent": -2.7, "magnetic_order": "none"}]}, "without_a_value": [{"methods": ["PBE+U in our DFT code"], "why": "Our set-up doesn't run it: PBE+U's Hubbard U and elements' energies were fitted to oxides, and don't hold in an alloy."}, {"methods": ["OFR2 in VASP"], "why": "Our set-up doesn't run it."}]}